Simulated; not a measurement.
{"formula": "CeAl2", "space_group": "Fd-3m", "property": "formation and cohesive energy", "units": {"formation energy": "eV per atom", "cohesive energy": "eV per atom"}, "notes": ["A measured enthalpy of formation is usually for about 298 K, and from the elements in their standard states. It includes zero-point motion and the heat that the compound and its elements take up from 0 K, which a calculated formation energy leaves out.", "The measured volume is a single paper's, mostly at room temperature, and other papers' can differ from it by 1 or 2%.", "The starting structure is a measured one from the Crystallography Open Database, with 6 atoms in the primitive cell.", "Each ground state has the lowest of a few collinear magnetic orders, which needn't be the real crystal's.", "A method without structure_from relaxed the crystal itself. Its time sums all of its runs on this crystal, with any search of magnetic orders. A method with structure_from starts from that ground state, whose runs its time leaves out, and so does one with relaxed_again_from, which then relaxes the crystal by its own method. Runs on elements and free atoms, which many crystals share, are mostly left out too. Machines differ, so like runs' times can differ severalfold. K-points are counted before symmetry."], "measured": [{"quantity": "enthalpy of formation", "value": -0.518, "conditions": "give or take 0.021, at 300 K, by direct isoperibol calorimetry, taken here to be of the form with space group Fd-3m", "source": "Borzone et al., Metallurgical Transactions A, 1991"}, {"quantity": "cohesive energy", "value": 4.26, "conditions": "as an enthalpy, which we made from the first enthalpy of formation above and the elements' measured enthalpies of atomisation at 298 K", "source": "for the elements, Li, A Compendium of Geochemistry, 2000, Table I-2, mostly from the NBS tables of 1982; Cox et al., CODATA Key Values for Thermodynamics, 1989", "remark": "Vibrations, and the free atoms' spin–orbit coupling, usually put such a value below the cohesive energy that is calculated without them, most of all with light or with heavy elements."}], "calculated": {"the local density approximation": [{"method": "LDA", "program": "our DFT code", "notes": ["Its PAW files were made for PBE, and in tests two programs' LDA formation energies typically differed by 0.01 eV per atom, and by 0.02 in oxides."], "values": {"formation energy": -0.401}, "minus_measured": {"formation energy": 0.117}, "volume_above_measured_percent": -9.0, "magnetic_order": "ferromagnetic", "vCPU_hours": 2.2, "longest_run": "Our DFT code, LDA single point (24 atoms, 108 k-points, spin-polarised, light settings): 4.7 min on 16 vCPUs (Intel Xeon)"}], "GGAs": [{"method": "AM05", "program": "VASP 6.6.1", "values": {"formation energy": -0.426}, "minus_measured": {"formation energy": 0.092}, "volume_above_measured_percent": -6.7, "magnetic_order": "ferromagnetic"}, {"method": "BLYP", "program": "our DFT code", "values": {"formation energy": -0.483}, "minus_measured": {"formation energy": 0.035}, "volume_above_measured_percent": 2.0, "magnetic_order": "ferromagnetic", "vCPU_hours": 1.2, "longest_run": "Our DFT code, BLYP single point (24 atoms, 216 k-points, spin-polarised): 1.9 min on 16 vCPUs (Intel Xeon)"}, {"method": "PBE", "program": "our DFT code", "values": {"formation energy": -0.458}, "minus_measured": {"formation energy": 0.06}, "volume_above_measured_percent": -3.4, "magnetic_order": "ferromagnetic", "vCPU_hours": 0.87, "longest_run": "Our DFT code, PBE single point (12 atoms, 512 k-points, spin-polarised): 67 s on 16 vCPUs (Intel Xeon)"}, {"method": "PBEsol", "program": "our DFT code", "values": {"formation energy": -0.421}, "minus_measured": {"formation energy": 0.097}, "volume_above_measured_percent": -6.6, "magnetic_order": "ferromagnetic", "vCPU_hours": 2.1, "longest_run": "Our DFT code, PBEsol single point (12 atoms, 512 k-points, spin-polarised): 3.6 min on 16 vCPUs (Intel Xeon)"}, {"method": "revPBE", "program": "our DFT code", "values": {"formation energy": -0.469}, "minus_measured": {"formation energy": 0.049}, "volume_above_measured_percent": -1.5, "magnetic_order": "ferromagnetic", "vCPU_hours": 0.86, "longest_run": "Our DFT code, revPBE single point (12 atoms, 216 k-points, spin-polarised, light settings): 66 s on 4 vCPUs (Intel Xeon)"}, {"method": "RPBE", "program": "our DFT code", "values": {"formation energy": -0.474}, "minus_measured": {"formation energy": 0.044}, "volume_above_measured_percent": -0.9, "magnetic_order": "ferromagnetic", "vCPU_hours": 1.4, "longest_run": "Our DFT code, RPBE relaxation (12 atoms, 432 k-points, spin-polarised, 5 steps): 99 s on 16 vCPUs (AMD EPYC)"}], "GGAs with dispersion forces": [{"method": "BEEF-vdW", "program": "VASP 6.6.1", "values": {"formation energy": -0.492}, "minus_measured": {"formation energy": 0.026}, "volume_above_measured_percent": -2.1, "magnetic_order": "ferromagnetic"}, {"method": "optB86b-vdW", "program": "VASP 6.6.1", "values": {"formation energy": -0.451}, "minus_measured": {"formation energy": 0.067}, "volume_above_measured_percent": -4.6, "magnetic_order": "ferromagnetic"}, {"method": "optB88-vdW", "program": "VASP 6.6.1", "values": {"formation energy": -0.469}, "minus_measured": {"formation energy": 0.049}, "volume_above_measured_percent": -2.9, "magnetic_order": "ferromagnetic"}, {"method": "PBE+D3", "program": "our DFT code", "values": {"formation energy": -0.433}, "minus_measured": {"formation energy": 0.085}, "volume_above_measured_percent": -7.4, "magnetic_order": "ferromagnetic", "vCPU_hours": 1.2, "longest_run": "Our DFT code, PBE+D3 single point (12 atoms, 216 k-points, spin-polarised, light settings): 2.1 min on 4 vCPUs (Intel Xeon)"}, {"method": "rev-vdW-DF2", "program": "VASP 6.6.1", "values": {"formation energy": -0.452}, "minus_measured": {"formation energy": 0.066}, "volume_above_measured_percent": -4.4, "magnetic_order": "ferromagnetic"}, {"method": "revPBE+D3", "program": "our DFT code", "values": {"formation energy": -0.42}, "minus_measured": {"formation energy": 0.098}, "volume_above_measured_percent": -8.9, "magnetic_order": "ferromagnetic", "vCPU_hours": 1.7, "longest_run": "Our DFT code, revPBE+D3 single point (24 atoms, 108 k-points, spin-polarised, light settings): 1.9 min on 16 vCPUs (Intel Xeon)"}, {"method": "rVV10", "program": "VASP 6.6.1", "values": {"formation energy": -0.465}, "minus_measured": {"formation energy": 0.053}, "volume_above_measured_percent": -2.8, "magnetic_order": "ferromagnetic"}, {"method": "vdW-DF-cx", "program": "VASP 6.6.1", "values": {"formation energy": -0.434}, "minus_measured": {"formation energy": 0.084}, "volume_above_measured_percent": -5.5, "magnetic_order": "ferromagnetic"}, {"method": "vdW-DF2", "program": "VASP 6.6.1", "values": {"formation energy": -0.496}, "minus_measured": {"formation energy": 0.022}, "volume_above_measured_percent": 2.8, "magnetic_order": "ferromagnetic"}, {"method": "vdW-DF3-opt2", "program": "VASP 6.6.1", "values": {"formation energy": -0.449}, "minus_measured": {"formation energy": 0.069}, "volume_above_measured_percent": -4.9, "magnetic_order": "ferromagnetic"}], "meta-GGAs": [{"method": "LAK", "program": "VASP 6.6.1", "values": {"formation energy": -0.529}, "minus_measured": {"formation energy": -0.011}, "volume_above_measured_percent": 0.9, "magnetic_order": "antiferromagnetic, undecided"}, {"method": "MS2", "program": "VASP 6.6.1", "notes": ["In our tests on magnetic metals, MS2's runs in VASP on one structure settled in states up to 0.17 eV per atom apart."], "values": {"formation energy": -0.486}, "minus_measured": {"formation energy": 0.032}, "volume_above_measured_percent": -4.1, "magnetic_order": "ferromagnetic, undecided"}, {"method": "revTPSS", "program": "VASP 6.6.1", "notes": ["In our tests this functional took one or more elements, which it isn't run on, to energies that seem too low by over 0.1 eV per atom. A compound could do the same."], "values": {"formation energy": -0.444}, "minus_measured": {"formation energy": 0.074}, "volume_above_measured_percent": -5.8, "magnetic_order": "ferromagnetic"}, {"method": "r²SCAN", "program": "our DFT code", "values": {"formation energy": -0.517, "cohesive energy": 4.24}, "minus_measured": {"formation energy": 0.001, "cohesive energy": -0.02}, "volume_above_measured_percent": -2.2, "magnetic_order": "ferromagnetic, undecided", "vCPU_hours": 13, "longest_run": "Our DFT code, r²SCAN relaxation (24 atoms, 80 k-points, spin-polarised, 5 steps): 11 min on 16 vCPUs (AMD EPYC)"}, {"method": "r²SCAN", "program": "VASP 6.6.1", "values": {"formation energy": -0.508, "cohesive energy": 4.24}, "minus_measured": {"formation energy": 0.01, "cohesive energy": -0.02}, "volume_above_measured_percent": -3.3, "magnetic_order": "ferromagnetic"}, {"method": "r²SCAN+D3", "program": "our DFT code", "values": {"formation energy": -0.496}, "minus_measured": {"formation energy": 0.022}, "volume_above_measured_percent": -4.3, "magnetic_order": "ferromagnetic, undecided", "vCPU_hours": 9.4, "longest_run": "Our DFT code, r²SCAN+D3 single point (24 atoms, 108 k-points, spin-polarised, light settings): 8.6 min on 16 vCPUs (Intel Xeon)"}, {"method": "r²SCAN+D4", "program": "our DFT code", "values": {"formation energy": -0.509}, "minus_measured": {"formation energy": 0.009}, "volume_above_measured_percent": -3.4, "magnetic_order": "ferromagnetic, undecided", "vCPU_hours": 12, "longest_run": "Our DFT code, r²SCAN+D4 single point (24 atoms, 108 k-points, spin-polarised, light settings): 12 min on 16 vCPUs (Intel Xeon)"}, {"method": "r²SCAN+rVV10", "program": "our DFT code", "values": {"formation energy": -0.5, "cohesive energy": 4.44}, "minus_measured": {"formation energy": 0.018, "cohesive energy": 0.18}, "volume_above_measured_percent": -3.3, "magnetic_order": "ferromagnetic, undecided", "vCPU_hours": 14, "longest_run": "Our DFT code, r²SCAN+rVV10 relaxation (24 atoms, 200 k-points, spin-polarised, 4 steps): 9.7 min on 16 vCPUs (Intel Xeon)"}, {"method": "SCAN", "program": "VASP 6.6.1", "values": {"formation energy": -0.505}, "minus_measured": {"formation energy": 0.013}, "volume_above_measured_percent": -4.1, "magnetic_order": "ferromagnetic"}], "hybrid functionals": [{"method": "B3LYP", "program": "our DFT code", "notes": ["Elemental Ce has several states of the f electrons in B3LYP, and we haven't checked that the lowest is found. So a formation energy is less sure than usual."], "values": {"formation energy": -0.615}, "minus_measured": {"formation energy": -0.097}, "volume_above_measured_percent": 4.5, "magnetic_order": "ferromagnetic, undecided", "vCPU_hours": 92, "longest_run": "Our DFT code, B3LYP single point (24 atoms, 32 k-points, spin-polarised): 44 min on 32 vCPUs (Intel Xeon)", "notes_on_the_results": {"notes": ["Its formation energy is from double hcp Ce (space group P6_3/mmc, ferromagnetic in the lowest state that our search found in B3LYP; B3LYP puts this form 18 meV per atom lower than fcc Ce) and fcc Al (space group Fm-3m)."]}}, {"method": "HSE06", "program": "our DFT code", "notes": ["Elemental Ce has several states of the f electrons in HSE06, and we haven't checked that the lowest is found. So a formation energy is less sure than usual."], "values": {"formation energy": -0.622}, "minus_measured": {"formation energy": -0.104}, "volume_above_measured_percent": 0.9, "magnetic_order": "ferromagnetic, undecided", "vCPU_hours": 72, "longest_run": "Our DFT code, HSE06 relaxation (24 atoms, 32 k-points, spin-polarised, 4 steps): 39 min on 32 vCPUs (AMD EPYC)", "notes_on_the_results": {"notes": ["Its formation energy is from distorted fcc Ce (space group I4/mmm, ferromagnetic in the lowest state that our search found in HSE06) and fcc Al (space group Fm-3m)."]}}, {"method": "HSE06+D3", "program": "our DFT code", "notes": ["Elemental Ce has several states of the f electrons in HSE06+D3, and we haven't checked that the lowest is found. So a formation energy is less sure than usual."], "values": {"formation energy": -0.638}, "minus_measured": {"formation energy": -0.12}, "volume_above_measured_percent": -4.4, "magnetic_order": "antiferromagnetic, undecided", "vCPU_hours": 87, "longest_run": "Our DFT code, HSE06+D3 single point (24 atoms, 32 k-points, spin-polarised): 53 min on 32 vCPUs (AMD EPYC)", "notes_on_the_results": {"notes": ["Its formation energy is from distorted fcc Ce (space group I4/mmm, ferromagnetic in the lowest state that our search found in HSE06+D3) and fcc Al (space group Fm-3m)."]}}, {"method": "HSEsol", "program": "our DFT code", "notes": ["Elemental Ce has several states of the f electrons in HSEsol, and we haven't checked that the lowest is found. So a formation energy is less sure than usual."], "values": {"formation energy": -0.613}, "minus_measured": {"formation energy": -0.095}, "volume_above_measured_percent": -1.2, "magnetic_order": "ferromagnetic, undecided", "vCPU_hours": 76, "longest_run": "Our DFT code, HSEsol relaxation (24 atoms, 32 k-points, spin-polarised, 4 steps): 53 min on 32 vCPUs (Intel Xeon)", "notes_on_the_results": {"notes": ["Its formation energy is from fcc Ce (space group Fm-3m, ferromagnetic in the lowest state that our search found in HSEsol) and fcc Al (space group Fm-3m)."]}}, {"method": "PBE0", "program": "our DFT code", "notes": ["Elemental Ce has several states of the f electrons in PBE0, and we haven't checked that the lowest is found. So a formation energy is less sure than usual."], "values": {"formation energy": -0.634}, "minus_measured": {"formation energy": -0.116}, "volume_above_measured_percent": 0.7, "magnetic_order": "ferromagnetic, undecided", "vCPU_hours": 75, "longest_run": "Our DFT code, PBE0 single point (24 atoms, 32 k-points, spin-polarised): 41 min on 32 vCPUs (AMD EPYC)", "notes_on_the_results": {"notes": ["Its formation energy is from double hcp Ce (space group P6_3/mmc, ferromagnetic in the lowest state that our search found in PBE0; PBE0 puts this form 16 meV per atom lower than fcc Ce) and fcc Al (space group Fm-3m)."]}}, {"method": "r²SCAN0", "program": "our DFT code", "notes": ["Elemental Ce has several states of the f electrons in r²SCAN0, and we haven't checked that the lowest is found. So a formation energy is less sure than usual."], "values": {"formation energy": -0.671}, "minus_measured": {"formation energy": -0.153}, "volume_above_measured_percent": 1.0, "magnetic_order": "antiferromagnetic, undecided", "vCPU_hours": 73, "longest_run": "Our DFT code, r²SCAN0 relaxation (24 atoms, 32 k-points, spin-polarised, 4 steps): 29 min on 32 vCPUs (AMD EPYC)", "notes_on_the_results": {"notes": ["Its formation energy is from distorted fcc Ce (space group I4/mmm, ferromagnetic in the lowest state that our search found in r²SCAN0) and fcc Al (space group Fm-3m)."]}}, {"method": "r²SCANh", "program": "our DFT code", "notes": ["Elemental Ce has several states of the f electrons in r²SCANh, and we haven't checked that the lowest is found. So a formation energy is less sure than usual."], "values": {"formation energy": -0.62}, "minus_measured": {"formation energy": -0.102}, "volume_above_measured_percent": 0.2, "magnetic_order": "ferromagnetic, undecided", "vCPU_hours": 99, "longest_run": "Our DFT code, r²SCANh relaxation (24 atoms, 32 k-points, spin-polarised, 6 steps): 52 min on 32 vCPUs (Intel Xeon)", "notes_on_the_results": {"notes": ["Its formation energy is from double hcp Ce (space group P6_3/mmc, ferrimagnetic in the lowest state that our search found in r²SCANh; r²SCANh puts this form 228 meV per atom lower than fcc Ce) and fcc Al (space group Fm-3m)."]}}]}, "without_a_value": [{"methods": ["OFR2 in VASP"], "why": "It gave no result. The electrons did not reach self-consistency."}]}